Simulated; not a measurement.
{"formula": "YNiGe3", "space_group": "Cmmm", "property": "Sommerfeld coefficient", "units": {"Sommerfeld coefficient": "mJ/(mol K²)"}, "notes": ["A measured coefficient includes the enhancement of the electrons' mass by phonons and by spin fluctuations.", "A value from a ground state's bands leaves out spin–orbit coupling.", "The starting structure is a calculated one from the Materials Project, with 10 atoms in the primitive cell.", "A method without structure_from relaxed the crystal itself. Its time sums all of its runs on this crystal, with any search of magnetic orders. A method with structure_from starts from that ground state, whose runs its time leaves out, and so does one with relaxed_again_from, which then relaxes the crystal by its own method. Runs on elements and free atoms, which many crystals share, are mostly left out too. Machines differ, so like runs' times can differ severalfold. K-points are counted before symmetry."], "measured": [{"quantity": "Sommerfeld coefficient", "value": 3.6, "conditions": "from the heat capacity, on a single crystal", "source": "Mun et al., arXiv:1007.4245, 2010"}], "calculated": {"the local density approximation": [{"method": "LDA's bands alone, averaged over about 0.1 eV", "program": "our DFT code", "values": {"Sommerfeld coefficient": 3.08}, "minus_measured": {"Sommerfeld coefficient": -0.52}, "vCPU_hours": 0.15, "longest_run": "Our DFT code, LDA relaxation (10 atoms, 243 k-points, 5 steps): 16 s on 4 vCPUs (AMD EPYC)"}], "GGAs": [{"method": "BLYP's bands alone, averaged over about 0.1 eV", "program": "our DFT code", "values": {"Sommerfeld coefficient": 3.93}, "minus_measured": {"Sommerfeld coefficient": 0.33}, "vCPU_hours": 0.59, "longest_run": "Our DFT code, BLYP single point (10 atoms, 243 k-points, spin-polarised, light settings): 22 s on 4 vCPUs (AMD EPYC)"}, {"method": "PBE's bands alone, averaged over about 0.1 eV", "program": "our DFT code", "values": {"Sommerfeld coefficient": 3.36}, "minus_measured": {"Sommerfeld coefficient": -0.24}, "vCPU_hours": 0.66, "longest_run": "Our DFT code, PBE relaxation (10 atoms, 560 k-points, 4 steps): 23 s on 16 vCPUs (AMD EPYC)"}, {"method": "PBEsol's bands alone, averaged over about 0.1 eV", "program": "our DFT code", "values": {"Sommerfeld coefficient": 3.18}, "minus_measured": {"Sommerfeld coefficient": -0.42}, "vCPU_hours": 0.48, "longest_run": "Our DFT code, PBEsol single point (10 atoms, 243 k-points, spin-polarised, light settings): 22 s on 4 vCPUs (AMD EPYC)"}, {"method": "revPBE's bands alone, averaged over about 0.1 eV", "program": "our DFT code", "values": {"Sommerfeld coefficient": 3.47}, "minus_measured": {"Sommerfeld coefficient": -0.13}, "vCPU_hours": 0.46, "longest_run": "Our DFT code, revPBE single point (10 atoms, 243 k-points, spin-polarised, light settings): 24 s on 4 vCPUs (AMD EPYC)"}, {"method": "RPBE's bands alone, averaged over about 0.1 eV", "program": "our DFT code", "values": {"Sommerfeld coefficient": 3.52}, "minus_measured": {"Sommerfeld coefficient": -0.08}, "vCPU_hours": 0.61, "longest_run": "Our DFT code, RPBE single point (20 atoms, 100 k-points, spin-polarised, light settings): 26 s on 16 vCPUs (Intel Xeon)"}], "GGAs with dispersion forces": [{"method": "BEEF-vdW's bands alone, averaged over about 0.1 eV", "program": "VASP 6.6.1", "values": {"Sommerfeld coefficient": 3.44}, "minus_measured": {"Sommerfeld coefficient": -0.16}}, {"method": "optB86b-vdW's bands alone, averaged over about 0.1 eV", "program": "VASP 6.6.1", "values": {"Sommerfeld coefficient": 3.22}, "minus_measured": {"Sommerfeld coefficient": -0.38}}, {"method": "PBE+D3's bands alone, averaged over about 0.1 eV", "program": "our DFT code", "values": {"Sommerfeld coefficient": 3.22}, "minus_measured": {"Sommerfeld coefficient": -0.38}, "vCPU_hours": 0.48, "longest_run": "Our DFT code, PBE+D3 single point (10 atoms, 243 k-points, spin-polarised, light settings): 22 s on 4 vCPUs (AMD EPYC)"}, {"method": "rev-vdW-DF2's bands alone, averaged over about 0.1 eV", "program": "VASP 6.6.1", "values": {"Sommerfeld coefficient": 3.24}, "minus_measured": {"Sommerfeld coefficient": -0.36}}, {"method": "revPBE+D3's bands alone, averaged over about 0.1 eV", "program": "our DFT code", "values": {"Sommerfeld coefficient": 3.17}, "minus_measured": {"Sommerfeld coefficient": -0.43}, "vCPU_hours": 0.56, "longest_run": "Our DFT code, revPBE+D3 single point with band energies (10 atoms, 240 k-points, bands at 212 k-points): 24 s on 16 vCPUs (Intel Xeon)"}, {"method": "rVV10's bands alone, averaged over about 0.1 eV", "program": "VASP 6.6.1", "values": {"Sommerfeld coefficient": 3.57}, "minus_measured": {"Sommerfeld coefficient": -0.03}}, {"method": "vdW-DF-cx's bands alone, averaged over about 0.1 eV", "program": "VASP 6.6.1", "values": {"Sommerfeld coefficient": 3.1}, "minus_measured": {"Sommerfeld coefficient": -0.5}}, {"method": "vdW-DF2's bands alone, averaged over about 0.1 eV", "program": "VASP 6.6.1", "values": {"Sommerfeld coefficient": 4.19}, "minus_measured": {"Sommerfeld coefficient": 0.59}}, {"method": "vdW-DF3-opt2's bands alone, averaged over about 0.1 eV", "program": "VASP 6.6.1", "values": {"Sommerfeld coefficient": 3.25}, "minus_measured": {"Sommerfeld coefficient": -0.35}}], "meta-GGAs": [{"method": "LAK's bands alone, averaged over about 0.1 eV", "program": "VASP 6.6.1", "values": {"Sommerfeld coefficient": 3.03}, "minus_measured": {"Sommerfeld coefficient": -0.57}}, {"method": "MS2's bands alone, averaged over about 0.1 eV", "program": "VASP 6.6.1", "values": {"Sommerfeld coefficient": 2.89}, "minus_measured": {"Sommerfeld coefficient": -0.71}}, {"method": "revTPSS's bands alone, averaged over about 0.1 eV", "program": "VASP 6.6.1", "values": {"Sommerfeld coefficient": 2.96}, "minus_measured": {"Sommerfeld coefficient": -0.64}}, {"method": "r²SCAN's bands alone, averaged over about 0.1 eV", "program": "our DFT code", "values": {"Sommerfeld coefficient": 2.97}, "minus_measured": {"Sommerfeld coefficient": -0.63}, "vCPU_hours": 0.58, "longest_run": "Our DFT code, r²SCAN single point (10 atoms, 243 k-points, spin-polarised, light settings): 27 s on 4 vCPUs (AMD EPYC)"}, {"method": "r²SCAN's bands alone, averaged over about 0.1 eV", "program": "VASP 6.6.1", "values": {"Sommerfeld coefficient": 2.96}, "minus_measured": {"Sommerfeld coefficient": -0.64}}, {"method": "r²SCAN+D3's bands alone, averaged over about 0.1 eV", "program": "our DFT code", "values": {"Sommerfeld coefficient": 2.91}, "minus_measured": {"Sommerfeld coefficient": -0.69}, "vCPU_hours": 0.64, "longest_run": "Our DFT code, r²SCAN+D3 single point (10 atoms, 243 k-points, spin-polarised, light settings): 29 s on 4 vCPUs (AMD EPYC)"}, {"method": "r²SCAN+D4's bands alone, averaged over about 0.1 eV", "program": "our DFT code", "values": {"Sommerfeld coefficient": 2.94}, "minus_measured": {"Sommerfeld coefficient": -0.66}, "vCPU_hours": 0.53, "longest_run": "Our DFT code, r²SCAN+D4 single point (10 atoms, 243 k-points, spin-polarised, light settings): 23 s on 4 vCPUs (AMD EPYC)"}, {"method": "r²SCAN+rVV10's bands alone, averaged over about 0.1 eV", "program": "our DFT code", "values": {"Sommerfeld coefficient": 2.93}, "minus_measured": {"Sommerfeld coefficient": -0.67}, "vCPU_hours": 0.95, "longest_run": "Our DFT code, r²SCAN+rVV10 single point (20 atoms, 144 k-points, spin-polarised, light settings): 40 s on 16 vCPUs (Intel Xeon)"}]}, "without_a_value": [{"methods": ["AM05 in VASP"], "why": "Our set-up doesn't run it."}, {"methods": ["optB88-vdW in VASP"], "why": "Our set-up doesn't run it."}, {"methods": ["PBE+U in our DFT code"], "why": "Our set-up doesn't run it: PBE+U's Hubbard U and elements' energies were fitted to oxides, and don't hold in an alloy."}, {"methods": ["SCAN in VASP"], "why": "Our set-up doesn't run it."}, {"methods": ["OFR2 in VASP"], "why": "Our set-up doesn't run it."}]}